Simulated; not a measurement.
{"formula": "Hf3N4", "space_group": "I-43d", "property": "stiffness", "units": {"bulk modulus": "GPa"}, "notes": ["Crystals usually soften as they warm, so a modulus that is measured at room temperature tends to lie below the true one at 0 K.", "The starting structure is a measured one from the Crystallography Open Database, with 14 atoms in the primitive cell.", "A method without structure_from relaxed the crystal itself. Its time sums all of its runs on this crystal, with any search of magnetic orders. A method with structure_from starts from that ground state, whose runs its time leaves out, and so does one with relaxed_again_from, which then relaxes the crystal by its own method. Runs on elements and free atoms, which many crystals share, are mostly left out too. Machines differ, so like runs' times can differ severalfold. K-points are counted before symmetry."], "measured": [{"quantity": "bulk modulus", "value": 227, "conditions": "by x-ray diffraction under pressure, on a polycrystal", "source": "Dzivenko, thesis, 2009"}], "calculated": {"learned potentials": [{"method": "PET-MAD, Reuss's bound at 300 K, on a structure that the potential relaxed and DFT didn't", "program": "the learned potential PET-MAD", "relaxed_again_from": "r²SCAN", "calculation": "quasi-harmonic phonons in a learned potential", "values": {"bulk modulus": 213}, "details": {"bulk modulus": "and 225.5 at 0 K without vibrations"}, "minus_measured": {"bulk modulus": -14}, "vCPU_hours": 0.18, "longest_run": "The learned potential PET-MAD, relaxation, and quasi-harmonic phonons in supercells (14-atom unit cell): 2.6 min on 4 vCPUs (AMD EPYC)"}, {"method": "PET-OMAD, Reuss's bound at 300 K, on a structure that the potential relaxed and DFT didn't", "program": "the learned potential PET-OMAD", "relaxed_again_from": "r²SCAN", "calculation": "quasi-harmonic phonons in a learned potential", "values": {"bulk modulus": 232}, "details": {"bulk modulus": "and 249.6 at 0 K without vibrations"}, "minus_measured": {"bulk modulus": 5}, "vCPU_hours": 0.084, "longest_run": "The learned potential PET-OMAD, relaxation, and quasi-harmonic phonons in supercells (14-atom unit cell): 66 s on 4 vCPUs (Intel Xeon)"}, {"method": "PET-OMat, Reuss's bound at 300 K, on a structure that the potential relaxed and DFT didn't", "program": "the learned potential PET-OMat", "relaxed_again_from": "r²SCAN", "calculation": "quasi-harmonic phonons in a learned potential", "values": {"bulk modulus": 187}, "details": {"bulk modulus": "and 210.7 at 0 K without vibrations"}, "minus_measured": {"bulk modulus": -40}, "vCPU_hours": 0.082, "longest_run": "The learned potential PET-OMat, relaxation, and quasi-harmonic phonons in supercells (14-atom unit cell): 66 s on 4 vCPUs (Intel Xeon)"}], "the local density approximation": [{"method": "LDA", "program": "our DFT code", "structure_from": "LDA", "calculation": "small strains", "values": {"bulk modulus": 276}, "minus_measured": {"bulk modulus": 49}, "vCPU_hours": 0.054, "longest_run": "Our DFT code, LDA relaxation in a fixed cell for the elastic constants (14 atoms, 5×5×5 k-mesh, 4 steps): 21 s on 4 vCPUs (AMD EPYC)"}], "GGAs": [{"method": "AM05", "program": "VASP 6.6.1", "structure_from": "AM05", "calculation": "small strains", "values": {"bulk modulus": 260}, "minus_measured": {"bulk modulus": 33}}, {"method": "BLYP", "program": "our DFT code", "structure_from": "BLYP", "calculation": "small strains", "values": {"bulk modulus": 128}, "minus_measured": {"bulk modulus": -99}, "vCPU_hours": 0.098, "longest_run": "Our DFT code, BLYP relaxation in a fixed cell for the elastic constants (14 atoms, 5×5×5 k-mesh, 5 steps): 50 s on 4 vCPUs (Intel Xeon)"}, {"method": "PBE", "program": "our DFT code", "structure_from": "PBE", "calculation": "small strains", "values": {"bulk modulus": 206}, "minus_measured": {"bulk modulus": -21}, "vCPU_hours": 0.082, "longest_run": "Our DFT code, PBE relaxation in a fixed cell for the elastic constants (14 atoms, 5×5×5 k-mesh, 5 steps): 41 s on 4 vCPUs (Intel Xeon)"}, {"method": "PBEsol", "program": "our DFT code", "structure_from": "PBEsol", "calculation": "small strains", "values": {"bulk modulus": 252}, "minus_measured": {"bulk modulus": 25}, "vCPU_hours": 0.057, "longest_run": "Our DFT code, PBEsol relaxation in a fixed cell for the elastic constants (14 atoms, 5×5×5 k-mesh, 4 steps): 23 s on 4 vCPUs (AMD EPYC)"}, {"method": "PBEsol, Reuss's bound at 300 K, on the crystal relaxed again in that", "program": "Our DFT code; the learned potential PET-OMAD; the learned potential PET-MAD; the learned potential PET-OMat", "relaxed_again_from": "r²SCAN", "calculation": "quasi-harmonic phonons", "notes": ["Learned potentials only chose its wavevectors and screened its stability."], "values": {"bulk modulus": 236}, "details": {"bulk modulus": "and 252.8 at 0 K without vibrations"}, "minus_measured": {"bulk modulus": 9}, "vCPU_hours": 3.1, "longest_run": "Our DFT code, PBEsol single point (28 atoms, 90 k-points): 55 s on 16 vCPUs (Intel Xeon)"}, {"method": "revPBE", "program": "our DFT code", "structure_from": "revPBE", "calculation": "small strains", "values": {"bulk modulus": 185}, "minus_measured": {"bulk modulus": -42}, "vCPU_hours": 0.089, "longest_run": "Our DFT code, revPBE relaxation in a fixed cell for the elastic constants (14 atoms, 5×5×5 k-mesh, 5 steps): 45 s on 4 vCPUs (Intel Xeon)"}, {"method": "RPBE", "program": "our DFT code", "structure_from": "RPBE", "calculation": "small strains", "values": {"bulk modulus": 175}, "minus_measured": {"bulk modulus": -52}, "vCPU_hours": 0.087, "longest_run": "Our DFT code, RPBE relaxation in a fixed cell for the elastic constants (14 atoms, 5×5×5 k-mesh, 5 steps): 45 s on 4 vCPUs (Intel Xeon)"}], "GGAs with dispersion forces": [{"method": "BEEF-vdW", "program": "VASP 6.6.1", "structure_from": "BEEF-vdW", "calculation": "small strains", "values": {"bulk modulus": 206}, "minus_measured": {"bulk modulus": -21}}, {"method": "optB86b-vdW", "program": "VASP 6.6.1", "structure_from": "optB86b-vdW", "calculation": "small strains", "values": {"bulk modulus": 249}, "minus_measured": {"bulk modulus": 22}}, {"method": "optB88-vdW", "program": "VASP 6.6.1", "structure_from": "optB88-vdW", "calculation": "small strains", "values": {"bulk modulus": 228}, "minus_measured": {"bulk modulus": 1}}, {"method": "PBE+D3", "program": "our DFT code", "structure_from": "PBE+D3", "calculation": "small strains", "values": {"bulk modulus": 237}, "minus_measured": {"bulk modulus": 10}, "vCPU_hours": 0.06, "longest_run": "Our DFT code, PBE+D3 relaxation in a fixed cell for the elastic constants (14 atoms, 5×5×5 k-mesh, 5 steps): 24 s on 4 vCPUs (AMD EPYC)"}, {"method": "rev-vdW-DF2", "program": "VASP 6.6.1", "structure_from": "rev-vdW-DF2", "calculation": "small strains", "values": {"bulk modulus": 246}, "minus_measured": {"bulk modulus": 19}}, {"method": "revPBE+D3", "program": "our DFT code", "structure_from": "revPBE+D3", "calculation": "small strains", "values": {"bulk modulus": 242}, "minus_measured": {"bulk modulus": 15}, "vCPU_hours": 0.081, "longest_run": "Our DFT code, revPBE+D3 relaxation in a fixed cell for the elastic constants (14 atoms, 5×5×5 k-mesh, 5 steps): 42 s on 4 vCPUs (Intel Xeon)"}, {"method": "rVV10", "program": "VASP 6.6.1", "structure_from": "rVV10", "calculation": "small strains", "values": {"bulk modulus": 202}, "minus_measured": {"bulk modulus": -25}}, {"method": "vdW-DF-cx", "program": "VASP 6.6.1", "structure_from": "vdW-DF-cx", "calculation": "small strains", "values": {"bulk modulus": 260}, "minus_measured": {"bulk modulus": 33}}, {"method": "vdW-DF2", "program": "VASP 6.6.1", "structure_from": "vdW-DF2", "calculation": "small strains", "values": {"bulk modulus": 129}, "minus_measured": {"bulk modulus": -98}}, {"method": "vdW-DF3-opt2", "program": "VASP 6.6.1", "structure_from": "vdW-DF3-opt2", "calculation": "small strains", "values": {"bulk modulus": 251}, "minus_measured": {"bulk modulus": 24}}], "meta-GGAs": [{"method": "LAK", "program": "VASP 6.6.1", "structure_from": "LAK", "calculation": "small strains", "values": {"bulk modulus": 219}, "minus_measured": {"bulk modulus": -8}}, {"method": "MS2", "program": "VASP 6.6.1", "structure_from": "MS2", "calculation": "small strains", "values": {"bulk modulus": 262}, "minus_measured": {"bulk modulus": 35}}, {"method": "OFR2", "program": "VASP 6.6.1", "structure_from": "OFR2", "calculation": "small strains", "values": {"bulk modulus": 251}, "minus_measured": {"bulk modulus": 24}}, {"method": "revTPSS", "program": "VASP 6.6.1", "structure_from": "revTPSS", "calculation": "small strains", "values": {"bulk modulus": 259}, "minus_measured": {"bulk modulus": 32}}, {"method": "r²SCAN", "program": "our DFT code", "structure_from": "r²SCAN", "calculation": "small strains", "values": {"bulk modulus": 216}, "minus_measured": {"bulk modulus": -11}, "vCPU_hours": 0.33, "longest_run": "Our DFT code, r²SCAN relaxation in a fixed cell for the elastic constants (14 atoms, 5×5×5 k-mesh, 5 steps): 47 s on 16 vCPUs (Intel Xeon)"}, {"method": "r²SCAN", "program": "VASP 6.6.1", "structure_from": "r²SCAN", "calculation": "small strains", "values": {"bulk modulus": 229}, "minus_measured": {"bulk modulus": 2}}, {"method": "r²SCAN+D3", "program": "our DFT code", "structure_from": "r²SCAN+D3", "calculation": "small strains", "values": {"bulk modulus": 232}, "minus_measured": {"bulk modulus": 5}, "vCPU_hours": 0.17, "longest_run": "Our DFT code, r²SCAN+D3 relaxation in a fixed cell for the elastic constants (14 atoms, 5×5×5 k-mesh, 5 steps): 21 s on 16 vCPUs (Intel Xeon)"}, {"method": "r²SCAN+D4", "program": "our DFT code", "structure_from": "r²SCAN+D4", "calculation": "small strains", "values": {"bulk modulus": 223}, "minus_measured": {"bulk modulus": -4}, "vCPU_hours": 0.16, "longest_run": "Our DFT code, r²SCAN+D4 relaxation in a fixed cell for the elastic constants (14 atoms, 5×5×5 k-mesh, 5 steps): 24 s on 16 vCPUs (Intel Xeon)"}, {"method": "r²SCAN+rVV10", "program": "our DFT code", "structure_from": "r²SCAN+rVV10", "calculation": "small strains", "values": {"bulk modulus": 234}, "minus_measured": {"bulk modulus": 7}, "vCPU_hours": 0.12, "longest_run": "Our DFT code, r²SCAN+rVV10 relaxation in a fixed cell for the elastic constants (14 atoms, 5×5×5 k-mesh, 5 steps): 14 s on 16 vCPUs (AMD EPYC)"}, {"method": "r²SCAN, Reuss's bound at 300 K", "program": "Our DFT code; the learned potential PET-OMAD; the learned potential PET-MAD; the learned potential PET-OMat", "structure_from": "r²SCAN", "calculation": "quasi-harmonic phonons", "notes": ["Learned potentials only chose its wavevectors and screened its stability."], "values": {"bulk modulus": 196}, "details": {"bulk modulus": "and 217.2 at 0 K without vibrations"}, "minus_measured": {"bulk modulus": -31}, "vCPU_hours": 4.3, "longest_run": "Our DFT code, r²SCAN single point (28 atoms, 90 k-points): 81 s on 16 vCPUs (Intel Xeon)"}, {"method": "SCAN", "program": "VASP 6.6.1", "structure_from": "SCAN", "calculation": "small strains", "values": {"bulk modulus": 237}, "minus_measured": {"bulk modulus": 10}}], "hybrid functionals": [{"method": "B3LYP", "program": "our DFT code", "structure_from": "B3LYP", "calculation": "small strains in a hybrid", "notes": ["Our DFT code strained the relaxed crystal in B3LYP. Its stresses are corrected for a coarse k-mesh by runs of r²SCAN."], "values": {"bulk modulus": 161}, "minus_measured": {"bulk modulus": -66}, "vCPU_hours": 0.49, "longest_run": "Our DFT code, B3LYP relaxation in a fixed cell for the elastic constants (14 atoms, 32 k-points, 3 steps): 37 s on 16 vCPUs (Intel Xeon)"}, {"method": "HSE06", "program": "our DFT code", "structure_from": "HSE06", "calculation": "small strains in HSE06", "notes": ["Our DFT code strained the relaxed crystal in HSE06. Its stresses are corrected for a coarse k-mesh by runs of r²SCAN."], "values": {"bulk modulus": 225}, "minus_measured": {"bulk modulus": -2}, "vCPU_hours": 0.5, "longest_run": "Our DFT code, HSE06 relaxation in a fixed cell for the elastic constants (14 atoms, 32 k-points, 3 steps): 36 s on 16 vCPUs (Intel Xeon)"}, {"method": "HSE06+D3", "program": "our DFT code", "structure_from": "HSE06+D3", "calculation": "small strains in HSE06", "notes": ["Our DFT code strained the relaxed crystal in HSE06+D3. Its stresses are corrected for a coarse k-mesh by runs of r²SCAN+rVV10."], "values": {"bulk modulus": 267}, "minus_measured": {"bulk modulus": 40}, "vCPU_hours": 0.42, "longest_run": "Our DFT code, r²SCAN+rVV10 relaxation in a fixed cell for the elastic constants (14 atoms, 5×5×5 k-mesh, 4 steps): 28 s on 16 vCPUs (AMD EPYC)"}, {"method": "HSEsol", "program": "our DFT code", "structure_from": "HSEsol", "calculation": "small strains in a hybrid", "notes": ["Our DFT code strained the relaxed crystal in HSEsol. Its stresses are corrected for a coarse k-mesh by runs of r²SCAN."], "values": {"bulk modulus": 257}, "minus_measured": {"bulk modulus": 30}, "vCPU_hours": 1.1, "longest_run": "Our DFT code, HSEsol relaxation in a fixed cell for the elastic constants (14 atoms, 32 k-points, 4 steps): 1.8 min on 16 vCPUs (Intel Xeon)"}, {"method": "PBE0", "program": "our DFT code", "structure_from": "PBE0", "calculation": "small strains in a hybrid", "notes": ["Our DFT code strained the relaxed crystal in PBE0. Its stresses are corrected for a coarse k-mesh by runs of r²SCAN."], "values": {"bulk modulus": 227}, "minus_measured": {"bulk modulus": 0}, "vCPU_hours": 0.66, "longest_run": "Our DFT code, PBE0 relaxation in a fixed cell for the elastic constants (14 atoms, 32 k-points, 3 steps): 73 s on 16 vCPUs (Intel Xeon)"}, {"method": "r²SCAN0", "program": "our DFT code", "structure_from": "r²SCAN0", "calculation": "small strains in a hybrid", "notes": ["Our DFT code strained the relaxed crystal in r²SCAN0. Its stresses are corrected for a coarse k-mesh by runs of r²SCAN."], "values": {"bulk modulus": 228}, "minus_measured": {"bulk modulus": 1}, "vCPU_hours": 0.62, "longest_run": "Our DFT code, r²SCAN0 relaxation in a fixed cell for the elastic constants (14 atoms, 32 k-points, 3 steps): 46 s on 16 vCPUs (Intel Xeon)"}, {"method": "r²SCANh", "program": "our DFT code", "structure_from": "r²SCANh", "calculation": "small strains in a hybrid", "notes": ["Our DFT code strained the relaxed crystal in r²SCANh. Its stresses are corrected for a coarse k-mesh by runs of r²SCAN."], "values": {"bulk modulus": 221}, "minus_measured": {"bulk modulus": -6}, "vCPU_hours": 0.42, "longest_run": "Our DFT code, r²SCAN relaxation in a fixed cell for the elastic constants (14 atoms, 5×5×5 k-mesh, 5 steps): 28 s on 16 vCPUs (Intel Xeon)"}], "the RPA": [{"method": "RPA", "program": "VASP 6.6.1; our DFT code", "structure_from": "r²SCAN", "calculation": "the RPA on the bulk modulus", "uncertainty_of_the_calculation": {"bulk modulus": 30}, "values": {"bulk modulus": 242}, "minus_measured": {"bulk modulus": 15}}]}, "without_a_value": [{"methods": ["AFQMC on the volume, on r²SCAN in our DFT code"], "why": "Our set-up doesn't run it: AFQMC isn't set up for Hf, for want of an atomic dataset with which its Hartree–Fock and RPA parts are known to be sound."}]}